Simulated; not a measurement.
{"formula": "V3Si", "space_group": "Pm-3n", "property": "stiffness", "units": {"bulk modulus": "GPa", "isotropic Young's modulus": "GPa", "elastic constant C₄₄": "GPa"}, "notes": ["Crystals usually soften as they warm, so a modulus that is measured at room temperature tends to lie below the true one at 0 K.", "The starting structure is a measured one from the Crystallography Open Database, with 8 atoms in the primitive cell.", "Each ground state has the lowest of a few collinear magnetic orders, which needn't be the real crystal's.", "A method without structure_from relaxed the crystal itself. Its time sums all of its runs on this crystal, with any search of magnetic orders. A method with structure_from starts from that ground state, whose runs its time leaves out, and so does one with relaxed_again_from, which then relaxes the crystal by its own method. Runs on elements and free atoms, which many crystals share, are mostly left out too. Machines differ, so like runs' times can differ severalfold. K-points are counted before symmetry."], "measured": [{"quantity": "bulk modulus", "value": 176, "conditions": "at 300 K", "source": "quoted by Lu and Klein, arXiv:cond-mat/9704251, 1997"}, {"quantity": "isotropic Young's modulus", "value": 213, "conditions": "by ultrasound", "source": "quoted by Hou et al., Zeitschrift für Naturforschung A, 2016"}, {"quantity": "elastic constant C₄₄", "value": 81, "conditions": "at 300 K", "source": "quoted by Lu and Klein, arXiv:cond-mat/9704251, 1997"}], "calculated": {"the local density approximation": [{"method": "LDA", "program": "our DFT code", "structure_from": "LDA", "calculation": "small strains", "values": {"bulk modulus": 224, "isotropic Young's modulus": 123, "elastic constant C₄₄": 79.9}, "minus_measured": {"bulk modulus": 48, "isotropic Young's modulus": -90, "elastic constant C₄₄": -1.1}, "vCPU_hours": 0.6, "longest_run": "Our DFT code, LDA relaxation in a fixed cell for the elastic constants (8 atoms, 15×15×15 k-mesh, 8 steps): 86 s on 16 vCPUs (Intel Xeon)"}], "GGAs": [{"method": "AM05", "program": "VASP 6.6.1", "structure_from": "AM05", "calculation": "small strains", "values": {"bulk modulus": 213, "isotropic Young's modulus": 147, "elastic constant C₄₄": 78.3}, "minus_measured": {"bulk modulus": 37, "isotropic Young's modulus": -66, "elastic constant C₄₄": -2.7}}, {"method": "BLYP", "program": "our DFT code", "structure_from": "BLYP", "calculation": "small strains", "values": {"bulk modulus": 177, "isotropic Young's modulus": 91.7, "elastic constant C₄₄": 50.5}, "minus_measured": {"bulk modulus": 1, "isotropic Young's modulus": -121.3, "elastic constant C₄₄": -30.5}, "vCPU_hours": 0.56, "longest_run": "Our DFT code, BLYP relaxation in a fixed cell for the elastic constants (8 atoms, 14×14×14 k-mesh, 7 steps): 85 s on 16 vCPUs (Intel Xeon)"}, {"method": "PBE", "program": "our DFT code", "structure_from": "PBE", "calculation": "small strains", "values": {"bulk modulus": 196, "isotropic Young's modulus": 139, "elastic constant C₄₄": 67.9}, "minus_measured": {"bulk modulus": 20, "isotropic Young's modulus": -74, "elastic constant C₄₄": -13.1}, "vCPU_hours": 0.55, "longest_run": "Our DFT code, PBE relaxation in a fixed cell for the elastic constants (8 atoms, 15×15×15 k-mesh, 7 steps): 70 s on 16 vCPUs (AMD EPYC)"}, {"method": "PBEsol", "program": "our DFT code", "structure_from": "PBEsol", "calculation": "small strains", "values": {"bulk modulus": 212, "isotropic Young's modulus": 139, "elastic constant C₄₄": 75.0}, "minus_measured": {"bulk modulus": 36, "isotropic Young's modulus": -74, "elastic constant C₄₄": -6.0}, "vCPU_hours": 0.33, "longest_run": "Our DFT code, PBEsol relaxation in a fixed cell for the elastic constants (8 atoms, 15×15×15 k-mesh, 7 steps): 44 s on 16 vCPUs (AMD EPYC)"}, {"method": "revPBE", "program": "our DFT code", "structure_from": "revPBE", "calculation": "small strains", "values": {"bulk modulus": 189, "isotropic Young's modulus": 140, "elastic constant C₄₄": 65.4}, "minus_measured": {"bulk modulus": 13, "isotropic Young's modulus": -73, "elastic constant C₄₄": -15.6}, "vCPU_hours": 0.46, "longest_run": "Our DFT code, revPBE relaxation in a fixed cell for the elastic constants (8 atoms, 14×14×14 k-mesh, 6 steps): 69 s on 16 vCPUs (AMD EPYC)"}, {"method": "RPBE", "program": "our DFT code", "structure_from": "RPBE", "calculation": "small strains", "values": {"bulk modulus": 186, "isotropic Young's modulus": 141, "elastic constant C₄₄": 64.6}, "minus_measured": {"bulk modulus": 10, "isotropic Young's modulus": -72, "elastic constant C₄₄": -16.4}, "vCPU_hours": 0.32, "longest_run": "Our DFT code, RPBE relaxation in a fixed cell for the elastic constants (8 atoms, 14×14×14 k-mesh, 7 steps): 40 s on 16 vCPUs (AMD EPYC)"}], "GGAs with dispersion forces": [{"method": "BEEF-vdW", "program": "VASP 6.6.1", "structure_from": "BEEF-vdW", "calculation": "small strains", "values": {"bulk modulus": 198, "isotropic Young's modulus": 150, "elastic constant C₄₄": 67.8}, "minus_measured": {"bulk modulus": 22, "isotropic Young's modulus": -63, "elastic constant C₄₄": -13.2}}, {"method": "optB86b-vdW", "program": "VASP 6.6.1", "structure_from": "optB86b-vdW", "calculation": "small strains", "values": {"bulk modulus": 204, "isotropic Young's modulus": 130, "elastic constant C₄₄": 67.3}, "minus_measured": {"bulk modulus": 28, "isotropic Young's modulus": -83, "elastic constant C₄₄": -13.7}}, {"method": "optB88-vdW", "program": "VASP 6.6.1", "structure_from": "optB88-vdW", "calculation": "small strains", "values": {"bulk modulus": 197, "isotropic Young's modulus": 112, "elastic constant C₄₄": 60.7}, "minus_measured": {"bulk modulus": 21, "isotropic Young's modulus": -101, "elastic constant C₄₄": -20.3}}, {"method": "PBE+D3", "program": "our DFT code", "structure_from": "PBE+D3", "calculation": "small strains", "values": {"bulk modulus": 214, "isotropic Young's modulus": 161, "elastic constant C₄₄": 77.5}, "minus_measured": {"bulk modulus": 38, "isotropic Young's modulus": -52, "elastic constant C₄₄": -3.5}, "vCPU_hours": 0.62, "longest_run": "Our DFT code, PBE+D3 relaxation in a fixed cell for the elastic constants (8 atoms, 15×15×15 k-mesh, 7 steps): 72 s on 16 vCPUs (AMD EPYC)"}, {"method": "rev-vdW-DF2", "program": "VASP 6.6.1", "structure_from": "rev-vdW-DF2", "calculation": "small strains", "values": {"bulk modulus": 202, "isotropic Young's modulus": 128, "elastic constant C₄₄": 66.8}, "minus_measured": {"bulk modulus": 26, "isotropic Young's modulus": -85, "elastic constant C₄₄": -14.2}}, {"method": "revPBE+D3", "program": "our DFT code", "structure_from": "revPBE+D3", "calculation": "small strains", "values": {"bulk modulus": 222, "isotropic Young's modulus": 186, "elastic constant C₄₄": 83.3}, "minus_measured": {"bulk modulus": 46, "isotropic Young's modulus": -27, "elastic constant C₄₄": 2.3}, "vCPU_hours": 0.5, "longest_run": "Our DFT code, revPBE+D3 relaxation in a fixed cell for the elastic constants (8 atoms, 15×15×15 k-mesh, 6 steps): 71 s on 16 vCPUs (Intel Xeon)"}, {"method": "rVV10", "program": "VASP 6.6.1", "structure_from": "rVV10", "calculation": "small strains", "values": {"bulk modulus": 197, "isotropic Young's modulus": 157, "elastic constant C₄₄": 68.0}, "minus_measured": {"bulk modulus": 21, "isotropic Young's modulus": -56, "elastic constant C₄₄": -13.0}}, {"method": "vdW-DF-cx", "program": "VASP 6.6.1", "structure_from": "vdW-DF-cx", "calculation": "small strains", "values": {"bulk modulus": 209, "isotropic Young's modulus": 134, "elastic constant C₄₄": 70.6}, "minus_measured": {"bulk modulus": 33, "isotropic Young's modulus": -79, "elastic constant C₄₄": -10.4}}, {"method": "vdW-DF2", "program": "VASP 6.6.1", "structure_from": "vdW-DF2", "calculation": "small strains", "values": {"bulk modulus": 176, "isotropic Young's modulus": 120, "elastic constant C₄₄": 51.7}, "minus_measured": {"bulk modulus": 0, "isotropic Young's modulus": -93, "elastic constant C₄₄": -29.3}}, {"method": "vdW-DF3-opt2", "program": "VASP 6.6.1", "structure_from": "vdW-DF3-opt2", "calculation": "small strains", "values": {"bulk modulus": 205, "isotropic Young's modulus": 129, "elastic constant C₄₄": 67.6}, "minus_measured": {"bulk modulus": 29, "isotropic Young's modulus": -84, "elastic constant C₄₄": -13.4}}], "meta-GGAs": [{"method": "LAK", "program": "VASP 6.6.1", "structure_from": "LAK", "calculation": "small strains", "magnetic_order_of_its_ground_state": "antiferromagnetic", "values": {"bulk modulus": 194, "isotropic Young's modulus": 231, "elastic constant C₄₄": 82.1}, "minus_measured": {"bulk modulus": 18, "isotropic Young's modulus": 18, "elastic constant C₄₄": 1.1}}, {"method": "r²SCAN", "program": "our DFT code", "structure_from": "r²SCAN", "calculation": "small strains", "magnetic_order_of_its_ground_state": "ferromagnetic, undecided", "values": {"bulk modulus": 206, "isotropic Young's modulus": 227, "elastic constant C₄₄": 79.6}, "minus_measured": {"bulk modulus": 30, "isotropic Young's modulus": 14, "elastic constant C₄₄": -1.4}, "vCPU_hours": 1.6, "longest_run": "Our DFT code, r²SCAN relaxation in a fixed cell for the elastic constants (8 atoms, 15×15×15 k-mesh, spin-polarised, 5 steps): 3.2 min on 16 vCPUs (AMD EPYC)"}, {"method": "r²SCAN+D3", "program": "our DFT code", "structure_from": "r²SCAN+D3", "calculation": "small strains", "magnetic_order_of_its_ground_state": "ferromagnetic, undecided", "values": {"bulk modulus": 214, "isotropic Young's modulus": 240, "elastic constant C₄₄": 84.3}, "minus_measured": {"bulk modulus": 38, "isotropic Young's modulus": 27, "elastic constant C₄₄": 3.3}, "vCPU_hours": 2.6, "longest_run": "Our DFT code, r²SCAN+D3 relaxation in a fixed cell for the elastic constants (8 atoms, 15×15×15 k-mesh, spin-polarised, 4 steps): 5.2 min on 16 vCPUs (AMD EPYC)"}, {"method": "r²SCAN+D4", "program": "our DFT code", "structure_from": "r²SCAN+D4", "calculation": "small strains", "magnetic_order_of_its_ground_state": "ferromagnetic, undecided", "values": {"bulk modulus": 210, "isotropic Young's modulus": 232, "elastic constant C₄₄": 81.4}, "minus_measured": {"bulk modulus": 34, "isotropic Young's modulus": 19, "elastic constant C₄₄": 0.4}, "vCPU_hours": 2.3, "longest_run": "Our DFT code, r²SCAN+D4 relaxation in a fixed cell for the elastic constants (8 atoms, 15×15×15 k-mesh, spin-polarised, 4 steps): 4.6 min on 16 vCPUs (Intel Xeon)"}, {"method": "r²SCAN+rVV10", "program": "our DFT code", "structure_from": "r²SCAN+rVV10", "calculation": "small strains", "magnetic_order_of_its_ground_state": "ferromagnetic, undecided", "values": {"bulk modulus": 210, "isotropic Young's modulus": 232, "elastic constant C₄₄": 81.2}, "minus_measured": {"bulk modulus": 34, "isotropic Young's modulus": 19, "elastic constant C₄₄": 0.2}, "vCPU_hours": 1.6, "longest_run": "Our DFT code, r²SCAN+rVV10 relaxation in a fixed cell for the elastic constants (8 atoms, 15×15×15 k-mesh, spin-polarised, 4 steps): 3.4 min on 16 vCPUs (AMD EPYC)"}], "hybrid functionals": [{"method": "B3LYP", "program": "our DFT code", "structure_from": "B3LYP", "calculation": "small strains in a hybrid", "magnetic_order_of_its_ground_state": "ferromagnetic, too faint to trust", "notes": ["With unscreened exchange a metal's shear constants may be further off."], "caution": "Some of these results are doubtful; see the notes after them.", "values": {"bulk modulus": 189, "isotropic Young's modulus": 126, "elastic constant C₄₄": 39.9}, "minus_measured": {"bulk modulus": 13, "isotropic Young's modulus": -87, "elastic constant C₄₄": -41.1}, "vCPU_hours": 11, "longest_run": "Our DFT code, B3LYP single point for the elastic constants (8 atoms, 256 k-points, spin-polarised): 12 min on 16 vCPUs (AMD EPYC)", "notes_on_the_results": {"notes": ["Our DFT code strained the relaxed crystal in B3LYP. Its largest moment is 0.08 μB. Its stresses are corrected for a coarse k-mesh by runs of r²SCAN.", "r²SCAN has next to no gap there, so that correction is rough.", "With 256 k-points on the coarse mesh in place of 108, the bulk and shear moduli are 185 and 40.7 GPa, and single strains' stiffnesses move by up to 19%."]}}, {"method": "PBE0", "program": "our DFT code", "structure_from": "PBE0", "calculation": "small strains in a hybrid", "qualified_as": {"elastic constant C₄₄": "from a calculation that gave no moduli"}, "notes": ["Our DFT code strained the relaxed crystal in PBE0. Its stresses are corrected for a coarse k-mesh by runs of r²SCAN.", "With unscreened exchange a metal's shear constants may be further off."], "caution": "Some of these results are doubtful; see the notes after them.", "values": {"elastic constant C₄₄": 46.2}, "vCPU_hours": 2.6, "longest_run": "Our DFT code, PBE0 relaxation in a fixed cell for the elastic constants (8 atoms, 108 k-points, 5 steps): 2.7 min on 16 vCPUs (Intel Xeon)", "notes_on_the_results": {"notes": ["r²SCAN has next to no gap there, so that correction is rough.", "The crystal is mechanically unstable, and has no moduli: a strain in the proportions ε₁ = ε₂ = −0.5, ε₃ = 1 lowers its energy.", "With 256 k-points on the coarse mesh in place of 108, it isn't clearly stable either."]}}, {"method": "r²SCANh", "program": "our DFT code", "structure_from": "r²SCANh", "calculation": "small strains in a hybrid", "magnetic_order_of_its_ground_state": "ferromagnetic", "notes": ["With unscreened exchange a metal's shear constants may be further off."], "caution": "Some of these results are doubtful; see the notes after them.", "values": {"bulk modulus": 213, "isotropic Young's modulus": 208, "elastic constant C₄₄": 75.1}, "minus_measured": {"bulk modulus": 37, "isotropic Young's modulus": -5, "elastic constant C₄₄": -5.9}, "vCPU_hours": 14, "longest_run": "Our DFT code, r²SCANh single point for the elastic constants (8 atoms, 256 k-points, spin-polarised): 15 min on 16 vCPUs (Intel Xeon)", "notes_on_the_results": {"notes": ["Our DFT code strained the relaxed crystal in r²SCANh. Its largest moment is 0.23 μB. Its stresses are corrected for a coarse k-mesh by runs of r²SCAN.", "r²SCAN has next to no gap there, so that correction is rough.", "With 256 k-points on the coarse mesh in place of 108, the bulk and shear moduli are 212 and 77.7 GPa, and single strains' stiffnesses move by up to 2%."]}}]}, "without_a_value": [{"methods": ["small strains, on r²SCAN in VASP"], "why": "It ran, and gave no value of this that we count. Its report says: Stiffness: no reliable result. A strained cell lies 0.7 meV per atom lower than it would if its stress were linear in the strain, so the stresses give no reliable elastic constants. That can happen where a strain lets an open shell's orbitals or spins settle into another state, or where the crystal is near an instability."}, {"methods": ["small strains, on PBE+U in our DFT code"], "why": "Our set-up doesn't run it: It has no ground state to start from. PBE+U's Hubbard U and elements' energies were fitted to oxides, and don't hold in an alloy."}, {"methods": ["small strains in HSE06, on HSE06+D3 in our DFT code"], "why": "It gave no result. The electrons did not reach self-consistency."}, {"methods": ["small strains in a hybrid, on HSEsol in our DFT code"], "why": "It ran, and gave no value of this that we count. Its report says: There are no reliable elastic constants in HSEsol. The change in r²SCAN's energies between the two k-meshes doesn't fit a stress that is linear in the strain, so it can't correct for the coarse k-mesh."}, {"methods": ["small strains in a hybrid, on r²SCAN0 in our DFT code"], "why": "It ran, and gave no value of this that we count. Its report says: There are no reliable elastic constants in r²SCAN0. A strained cell lies 6.1 meV per atom lower than it would if its stress were linear in the strain, so the stresses give no reliable elastic constants. That can happen where a strain lets an open shell's orbitals or spins settle into another state, or where the crystal is near an instability."}, {"methods": ["small strains, on SCAN in VASP"], "why": "It ran, and gave no value of this that we count. Its report says: Stiffness: no reliable result. A strained cell lies 0.6 meV per atom lower than it would if its stress were linear in the strain, so the stresses give no reliable elastic constants. That can happen where a strain lets an open shell's orbitals or spins settle into another state, or where the crystal is near an instability."}, {"methods": ["small strains, on MS2 in VASP"], "why": "It ran, and gave no value of this that we count. Its report says: Stiffness: no reliable result. A strained cell lies 0.8 meV per atom lower than it would if its stress were linear in the strain, so the stresses give no reliable elastic constants. That can happen where a strain lets an open shell's orbitals or spins settle into another state, or where the crystal is near an instability."}, {"methods": ["small strains, on OFR2 in VASP"], "why": "Our set-up doesn't run it: It has no ground state to start from. The electrons settled in another state when the bands were calculated."}]}